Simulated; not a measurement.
{"formula": "FeGe", "space_group": "P2_13", "property": "Sommerfeld coefficient", "units": {"Sommerfeld coefficient": "mJ/(mol K²)"}, "notes": ["A measured coefficient includes the enhancement of the electrons' mass by phonons and by spin fluctuations.", "The measured volume is a single paper's, mostly at room temperature, and other papers' can differ from it by 1 or 2%.", "A value from a ground state's bands leaves out spin–orbit coupling.", "The starting structure is a measured one from the Crystallography Open Database, with 8 atoms in the primitive cell.", "Each ground state has the lowest of a few collinear magnetic orders, which needn't be the real crystal's.", "A method without structure_from relaxed the crystal itself. Its time sums all of its runs on this crystal, with any search of magnetic orders. A method with structure_from starts from that ground state, whose runs its time leaves out, and so does one with relaxed_again_from, which then relaxes the crystal by its own method. Runs on elements and free atoms, which many crystals share, are mostly left out too. Machines differ, so like runs' times can differ severalfold. K-points are counted before symmetry."], "measured": [{"quantity": "Sommerfeld coefficient", "value": 10.6, "conditions": "at low temperatures, from the heat capacity, on single crystals", "source": "Wilhelm et al., arXiv:1610.00862, 2016"}], "calculated": {"the local density approximation": [{"method": "LDA's bands alone, averaged over about 0.1 eV", "program": "our DFT code", "qualified_as": {"Sommerfeld coefficient": "since those have a gap"}, "values": {"Sommerfeld coefficient": 0.0}, "minus_measured": {"Sommerfeld coefficient": -10.6}, "volume_above_measured_percent": -9.4, "magnetic_order": "none", "vCPU_hours": 1.1, "longest_run": "Our DFT code, LDA single point (8 atoms, 432 k-points, spin-polarised, light settings): 70 s on 4 vCPUs (AMD EPYC)"}], "GGAs": [{"method": "AM05's bands alone, averaged over about 0.1 eV", "program": "VASP 6.6.1", "qualified_as": {"Sommerfeld coefficient": "in its own ferromagnetic order"}, "values": {"Sommerfeld coefficient": 3.74}, "minus_measured": {"Sommerfeld coefficient": -6.86}, "volume_above_measured_percent": -6.4, "magnetic_order": "ferromagnetic"}, {"method": "BLYP's bands alone, averaged over about 0.1 eV", "program": "our DFT code", "qualified_as": {"Sommerfeld coefficient": "in its own ferromagnetic order"}, "values": {"Sommerfeld coefficient": 4.56}, "minus_measured": {"Sommerfeld coefficient": -6.04}, "volume_above_measured_percent": 5.4, "magnetic_order": "ferromagnetic, undecided", "vCPU_hours": 2.3, "longest_run": "Our DFT code, BLYP single point (16 atoms, 216 k-points, spin-polarised, light settings): 2.1 min on 16 vCPUs (AMD EPYC)"}, {"method": "PBE's bands alone, averaged over about 0.1 eV", "program": "our DFT code", "qualified_as": {"Sommerfeld coefficient": "in its own ferromagnetic order"}, "values": {"Sommerfeld coefficient": 3.92}, "minus_measured": {"Sommerfeld coefficient": -6.68}, "volume_above_measured_percent": -1.6, "magnetic_order": "ferromagnetic", "vCPU_hours": 2.9, "longest_run": "Our DFT code, PBE single point (16 atoms, 216 k-points, spin-polarised, light settings): 4.7 min on 16 vCPUs (Intel Xeon)"}, {"method": "PBEsol's bands alone, averaged over about 0.1 eV", "program": "our DFT code", "qualified_as": {"Sommerfeld coefficient": "in its own ferromagnetic order"}, "values": {"Sommerfeld coefficient": 3.69}, "minus_measured": {"Sommerfeld coefficient": -6.91}, "volume_above_measured_percent": -5.8, "magnetic_order": "ferromagnetic", "vCPU_hours": 4.0, "longest_run": "Our DFT code, PBEsol single point (16 atoms, 216 k-points, spin-polarised, light settings): 2.9 min on 16 vCPUs (Intel Xeon)"}, {"method": "revPBE's bands alone, averaged over about 0.1 eV", "program": "our DFT code", "qualified_as": {"Sommerfeld coefficient": "in its own ferromagnetic order"}, "values": {"Sommerfeld coefficient": 4.13}, "minus_measured": {"Sommerfeld coefficient": -6.47}, "volume_above_measured_percent": 0.2, "magnetic_order": "ferromagnetic", "vCPU_hours": 3.8, "longest_run": "Our DFT code, revPBE single point (16 atoms, 216 k-points, spin-polarised, light settings): 3.5 min on 16 vCPUs (AMD EPYC)"}, {"method": "RPBE's bands alone, averaged over about 0.1 eV", "program": "our DFT code", "qualified_as": {"Sommerfeld coefficient": "in its own ferromagnetic order"}, "values": {"Sommerfeld coefficient": 4.24}, "minus_measured": {"Sommerfeld coefficient": -6.36}, "volume_above_measured_percent": 0.9, "magnetic_order": "ferromagnetic", "vCPU_hours": 3.5, "longest_run": "Our DFT code, RPBE single point (16 atoms, 216 k-points, spin-polarised, light settings): 3.2 min on 16 vCPUs (Intel Xeon)"}], "GGAs with dispersion forces": [{"method": "BEEF-vdW's bands alone, averaged over about 0.1 eV", "program": "VASP 6.6.1", "qualified_as": {"Sommerfeld coefficient": "in its own ferromagnetic order"}, "values": {"Sommerfeld coefficient": 4.34}, "minus_measured": {"Sommerfeld coefficient": -6.26}, "volume_above_measured_percent": -0.2, "magnetic_order": "ferromagnetic"}, {"method": "optB86b-vdW's bands alone, averaged over about 0.1 eV", "program": "VASP 6.6.1", "qualified_as": {"Sommerfeld coefficient": "in its own ferromagnetic order"}, "values": {"Sommerfeld coefficient": 3.78}, "minus_measured": {"Sommerfeld coefficient": -6.82}, "volume_above_measured_percent": -3.8, "magnetic_order": "ferromagnetic"}, {"method": "optB88-vdW's bands alone, averaged over about 0.1 eV", "program": "VASP 6.6.1", "qualified_as": {"Sommerfeld coefficient": "in its own ferromagnetic order"}, "values": {"Sommerfeld coefficient": 3.95}, "minus_measured": {"Sommerfeld coefficient": -6.65}, "volume_above_measured_percent": -1.4, "magnetic_order": "ferromagnetic"}, {"method": "PBE+D3's bands alone, averaged over about 0.1 eV", "program": "our DFT code", "qualified_as": {"Sommerfeld coefficient": "in its own ferromagnetic order"}, "values": {"Sommerfeld coefficient": 3.67}, "minus_measured": {"Sommerfeld coefficient": -6.93}, "volume_above_measured_percent": -4.8, "magnetic_order": "ferromagnetic", "vCPU_hours": 1.5, "longest_run": "Our DFT code, PBE+D3 single point (16 atoms, 6×6×6 k-mesh, spin-polarised, light settings): 66 s on 4 vCPUs (AMD EPYC)"}, {"method": "rev-vdW-DF2's bands alone, averaged over about 0.1 eV", "program": "VASP 6.6.1", "qualified_as": {"Sommerfeld coefficient": "in its own ferromagnetic order"}, "values": {"Sommerfeld coefficient": 3.81}, "minus_measured": {"Sommerfeld coefficient": -6.79}, "volume_above_measured_percent": -3.4, "magnetic_order": "ferromagnetic"}, {"method": "revPBE+D3's bands alone, averaged over about 0.1 eV", "program": "our DFT code", "qualified_as": {"Sommerfeld coefficient": "in its own ferromagnetic order"}, "values": {"Sommerfeld coefficient": 3.56}, "minus_measured": {"Sommerfeld coefficient": -7.04}, "volume_above_measured_percent": -6.1, "magnetic_order": "ferromagnetic", "vCPU_hours": 2.5, "longest_run": "Our DFT code, revPBE+D3 single point (16 atoms, 216 k-points, spin-polarised, light settings): 2.1 min on 16 vCPUs (AMD EPYC)"}, {"method": "rVV10's bands alone, averaged over about 0.1 eV", "program": "VASP 6.6.1", "qualified_as": {"Sommerfeld coefficient": "in its own ferromagnetic order"}, "values": {"Sommerfeld coefficient": 4.01}, "minus_measured": {"Sommerfeld coefficient": -6.59}, "volume_above_measured_percent": 0.6, "magnetic_order": "ferromagnetic"}, {"method": "vdW-DF-cx's bands alone, averaged over about 0.1 eV", "program": "VASP 6.6.1", "qualified_as": {"Sommerfeld coefficient": "in its own ferromagnetic order"}, "values": {"Sommerfeld coefficient": 3.7}, "minus_measured": {"Sommerfeld coefficient": -6.9}, "volume_above_measured_percent": -5.2, "magnetic_order": "ferromagnetic"}, {"method": "vdW-DF2's bands alone, averaged over about 0.1 eV", "program": "VASP 6.6.1", "qualified_as": {"Sommerfeld coefficient": "in its own antiferromagnetic order"}, "values": {"Sommerfeld coefficient": 3.7}, "minus_measured": {"Sommerfeld coefficient": -6.9}, "volume_above_measured_percent": 11.3, "magnetic_order": "antiferromagnetic, undecided", "notes_on_the_results": {"notes": ["Its relaxed structure has space group P2_1."]}}, {"method": "vdW-DF3-opt2's bands alone, averaged over about 0.1 eV", "program": "VASP 6.6.1", "qualified_as": {"Sommerfeld coefficient": "in its own ferromagnetic order"}, "values": {"Sommerfeld coefficient": 3.79}, "minus_measured": {"Sommerfeld coefficient": -6.81}, "volume_above_measured_percent": -3.8, "magnetic_order": "ferromagnetic"}], "meta-GGAs": [{"method": "LAK's bands alone, averaged over about 0.1 eV", "program": "VASP 6.6.1", "qualified_as": {"Sommerfeld coefficient": "in its own antiferromagnetic order"}, "values": {"Sommerfeld coefficient": 1.65}, "minus_measured": {"Sommerfeld coefficient": -8.95}, "volume_above_measured_percent": 10.6, "magnetic_order": "antiferromagnetic", "notes_on_the_results": {"notes": ["Its relaxed structure has space group P2_12_12_1."]}}, {"method": "MS2's bands alone, averaged over about 0.1 eV", "program": "VASP 6.6.1", "qualified_as": {"Sommerfeld coefficient": "since those have a gap"}, "values": {"Sommerfeld coefficient": 0.0}, "minus_measured": {"Sommerfeld coefficient": -10.6}, "volume_above_measured_percent": -5.8, "magnetic_order": "antiferromagnetic"}, {"method": "OFR2's bands alone, averaged over about 0.1 eV", "program": "VASP 6.6.1", "qualified_as": {"Sommerfeld coefficient": "in its own ferromagnetic order"}, "values": {"Sommerfeld coefficient": 3.43}, "minus_measured": {"Sommerfeld coefficient": -7.17}, "volume_above_measured_percent": -5.2, "magnetic_order": "ferromagnetic"}, {"method": "revTPSS's bands alone, averaged over about 0.1 eV", "program": "VASP 6.6.1", "qualified_as": {"Sommerfeld coefficient": "in its own ferromagnetic order"}, "values": {"Sommerfeld coefficient": 3.42}, "minus_measured": {"Sommerfeld coefficient": -7.18}, "volume_above_measured_percent": -6.0, "magnetic_order": "ferromagnetic"}, {"method": "r²SCAN's bands alone, averaged over about 0.1 eV", "program": "our DFT code", "qualified_as": {"Sommerfeld coefficient": "in its own antiferromagnetic order"}, "values": {"Sommerfeld coefficient": 1.42}, "minus_measured": {"Sommerfeld coefficient": -9.18}, "volume_above_measured_percent": 2.2, "magnetic_order": "antiferromagnetic", "vCPU_hours": 3.4, "longest_run": "Our DFT code, r²SCAN relaxation (16 atoms, 180 k-points, spin-polarised, 8 steps): 70 s on 16 vCPUs (AMD EPYC)"}, {"method": "r²SCAN's bands alone, averaged over about 0.1 eV", "program": "VASP 6.6.1", "qualified_as": {"Sommerfeld coefficient": "in its own antiferromagnetic order"}, "values": {"Sommerfeld coefficient": 1.41}, "minus_measured": {"Sommerfeld coefficient": -9.19}, "volume_above_measured_percent": 2.2, "magnetic_order": "antiferromagnetic"}, {"method": "r²SCAN+D3's bands alone, averaged over about 0.1 eV", "program": "our DFT code", "qualified_as": {"Sommerfeld coefficient": "in its own antiferromagnetic order"}, "values": {"Sommerfeld coefficient": 1.84}, "minus_measured": {"Sommerfeld coefficient": -8.76}, "volume_above_measured_percent": -2.3, "magnetic_order": "antiferromagnetic", "vCPU_hours": 3.7, "longest_run": "Our DFT code, r²SCAN+D3 single point with band energies (16 atoms, 432 k-points, bands at 304 k-points, spin-polarised): 3.7 min on 16 vCPUs (AMD EPYC)"}, {"method": "r²SCAN+D4's bands alone, averaged over about 0.1 eV", "program": "our DFT code", "qualified_as": {"Sommerfeld coefficient": "in its own antiferromagnetic order"}, "values": {"Sommerfeld coefficient": 1.85}, "minus_measured": {"Sommerfeld coefficient": -8.75}, "volume_above_measured_percent": -1.6, "magnetic_order": "antiferromagnetic, undecided", "vCPU_hours": 4.6, "longest_run": "Our DFT code, r²SCAN+D4 single point with band energies (16 atoms, 432 k-points, bands at 304 k-points, spin-polarised): 5.2 min on 16 vCPUs (AMD EPYC)"}, {"method": "r²SCAN+rVV10's bands alone, averaged over about 0.1 eV", "program": "our DFT code", "qualified_as": {"Sommerfeld coefficient": "in its own antiferromagnetic order"}, "values": {"Sommerfeld coefficient": 1.85}, "minus_measured": {"Sommerfeld coefficient": -8.75}, "volume_above_measured_percent": -1.7, "magnetic_order": "antiferromagnetic, undecided", "vCPU_hours": 4.1, "longest_run": "Our DFT code, r²SCAN+rVV10 single point with band energies (16 atoms, 432 k-points, bands at 304 k-points, spin-polarised): 3.1 min on 16 vCPUs (AMD EPYC)"}]}, "without_a_value": [{"methods": ["SCAN in VASP"], "why": "Our set-up doesn't run it."}, {"methods": ["PBE+U in our DFT code"], "why": "Our set-up doesn't run it: PBE+U's Hubbard U and elements' energies were fitted to oxides, and don't hold in an alloy."}]}